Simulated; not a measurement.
{"formula": "ScNi2", "space_group": "Fd-3m", "property": "formation and cohesive energy", "units": {"formation energy": "eV per atom", "cohesive energy": "eV per atom"}, "notes": ["A measured enthalpy of formation is usually for about 298 K, and from the elements in their standard states. It includes zero-point motion and the heat that the compound and its elements take up from 0 K, which a calculated formation energy leaves out.", "The measured volume is a single paper's, mostly at room temperature, and other papers' can differ from it by 1 or 2%.", "The starting structure is a measured one from the Crystallography Open Database, with 6 atoms in the primitive cell.", "Each ground state has the lowest of a few collinear magnetic orders, which needn't be the real crystal's.", "A method without structure_from relaxed the crystal itself. Its time sums all of its runs on this crystal, with any search of magnetic orders. A method with structure_from starts from that ground state, whose runs its time leaves out, and so does one with relaxed_again_from, which then relaxes the crystal by its own method. Runs on elements and free atoms, which many crystals share, are mostly left out too. Machines differ, so like runs' times can differ severalfold. K-points are counted before symmetry."], "notes_on_several_methods": [{"methods": ["B3LYP", "HSE06", "HSE06+D3", "HSEsol", "PBE0", "r²SCAN0", "r²SCANh"], "note": "Elemental Ni's magnetic order and energy are in doubt, since its d orbitals have several states. In our tests in HSE06, a ferromagnet of lower symmetry lay 0.05 eV per atom below the cubic one that was compared."}], "measured": [{"quantity": "enthalpy of formation", "value": -0.446, "conditions": "give or take 0.024, by direct synthesis calorimetry, taken here to be of the form with space group Fd-3m", "source": "Selhaoui and Kleppa, Journal of Alloys and Compounds, 1993"}, {"quantity": "cohesive energy", "value": 4.72, "conditions": "as an enthalpy, which we made from the first enthalpy of formation above and the elements' measured enthalpies of atomisation at 298 K", "source": "for the elements, McBride et al., NASA Glenn Coefficients for Calculating Thermodynamic Properties of Individual Species, 2002", "remark": "Vibrations, and the free atoms' spin–orbit coupling, usually put such a value below the cohesive energy that is calculated without them, most of all with light or with heavy elements."}], "calculated": {"learned potentials": [{"method": "MACE-MPA-0 (a learned potential that was trained on PBE), at its own relaxed structure and not DFT's", "program": "UPET 0.3.1; MACE 0.3.16; ASE 3.30", "values": {"formation energy": -0.521}, "minus_measured": {"formation energy": -0.075}, "vCPU_hours": 0.49, "longest_run": "The learned potentials MACE-MPA-0, PET-MAD, PET-OMat and PET-OMATPES, relaxation in each (36 atoms): 57 s on 4 vCPUs (AMD EPYC)", "time_is_shared_with": ["PET-OMATPES", "PET-OMat"]}, {"method": "PET-OMat (a learned potential that was trained on PBE), at its own relaxed structure and not DFT's", "program": "UPET 0.3.1; MACE 0.3.16; ASE 3.30", "values": {"formation energy": -0.519}, "minus_measured": {"formation energy": -0.073}, "vCPU_hours": 0.49, "longest_run": "The learned potentials MACE-MPA-0, PET-MAD, PET-OMat and PET-OMATPES, relaxation in each (36 atoms): 57 s on 4 vCPUs (AMD EPYC)", "time_is_shared_with": ["PET-OMATPES", "MACE-MPA-0"]}, {"method": "PET-OMATPES (a learned potential that was trained on r²SCAN), at its own relaxed structure and not DFT's", "program": "UPET 0.3.1; MACE 0.3.16; ASE 3.30", "values": {"formation energy": -0.479}, "minus_measured": {"formation energy": -0.033}, "vCPU_hours": 0.49, "longest_run": "The learned potentials MACE-MPA-0, PET-MAD, PET-OMat and PET-OMATPES, relaxation in each (36 atoms): 57 s on 4 vCPUs (AMD EPYC)", "time_is_shared_with": ["PET-OMat", "MACE-MPA-0"]}], "the local density approximation": [{"method": "LDA", "program": "our DFT code", "notes": ["Its PAW files were made for PBE, and in tests two programs' LDA formation energies typically differed by 0.01 eV per atom, and by 0.02 in oxides."], "values": {"formation energy": -0.573}, "minus_measured": {"formation energy": -0.127}, "volume_above_measured_percent": -7.5, "magnetic_order": "none", "vCPU_hours": 0.032, "longest_run": "Our DFT code, LDA relaxation (6 atoms, 8×8×8 k-mesh, 6 steps): 6 s on 4 vCPUs (AMD EPYC)"}], "GGAs": [{"method": "AM05", "program": "VASP 6.6.1", "values": {"formation energy": -0.524}, "minus_measured": {"formation energy": -0.078}, "volume_above_measured_percent": -4.0, "magnetic_order": "none"}, {"method": "BLYP", "program": "our DFT code", "values": {"formation energy": -0.565}, "minus_measured": {"formation energy": -0.119}, "volume_above_measured_percent": 4.1, "magnetic_order": "none", "vCPU_hours": 0.036, "longest_run": "Our DFT code, BLYP relaxation (6 atoms, 8×8×8 k-mesh, 5 steps): 7 s on 4 vCPUs (AMD EPYC)"}, {"method": "PBE", "program": "VASP 6.6.1", "values": {"formation energy": -0.528}, "minus_measured": {"formation energy": -0.082}, "volume_above_measured_percent": 0.4, "magnetic_order": "none"}, {"method": "PBE", "program": "our DFT code", "values": {"formation energy": -0.525}, "minus_measured": {"formation energy": -0.079}, "volume_above_measured_percent": 0.4, "magnetic_order": "none", "vCPU_hours": 0.04, "longest_run": "Our DFT code, PBE relaxation (6 atoms, 8×8×8 k-mesh, 6 steps): 7 s on 4 vCPUs (AMD EPYC)"}, {"method": "PBEsol", "program": "our DFT code", "values": {"formation energy": -0.54}, "minus_measured": {"formation energy": -0.094}, "volume_above_measured_percent": -4.1, "magnetic_order": "none", "vCPU_hours": 0.033, "longest_run": "Our DFT code, PBEsol relaxation (6 atoms, 8×8×8 k-mesh, 6 steps): 6 s on 4 vCPUs (AMD EPYC)"}, {"method": "PBEsol", "program": "VASP 6.6.1", "values": {"formation energy": -0.543}, "minus_measured": {"formation energy": -0.097}, "volume_above_measured_percent": -4.0, "magnetic_order": "none"}, {"method": "revPBE", "program": "our DFT code", "values": {"formation energy": -0.509}, "minus_measured": {"formation energy": -0.063}, "volume_above_measured_percent": 2.6, "magnetic_order": "none", "vCPU_hours": 0.039, "longest_run": "Our DFT code, revPBE relaxation (6 atoms, 8×8×8 k-mesh, 5 steps): 7 s on 4 vCPUs (AMD EPYC)", "notes_on_the_results": {"notes": ["Its formation energy is from hcp Sc (space group P6_3/mmc, ferromagnetic in revPBE, unlike the real metal) and ferromagnetic fcc Ni (space group Fm-3m)."]}}, {"method": "RPBE", "program": "our DFT code", "values": {"formation energy": -0.503}, "minus_measured": {"formation energy": -0.057}, "volume_above_measured_percent": 3.5, "magnetic_order": "none", "vCPU_hours": 0.038, "longest_run": "Our DFT code, RPBE relaxation (6 atoms, 8×8×8 k-mesh, 5 steps): 6 s on 4 vCPUs (AMD EPYC)", "notes_on_the_results": {"notes": ["Its formation energy is from hcp Sc (space group P6_3/mmc, ferromagnetic in RPBE, unlike the real metal) and ferromagnetic fcc Ni (space group Fm-3m)."]}}], "GGAs with dispersion forces": [{"method": "BEEF-vdW", "program": "VASP 6.6.1", "values": {"formation energy": -0.517}, "minus_measured": {"formation energy": -0.071}, "volume_above_measured_percent": 1.6, "magnetic_order": "none", "notes_on_the_results": {"notes": ["Its formation energy is from hcp Sc (space group P6_3/mmc, ferromagnetic in BEEF-vdW, unlike the real metal) and ferromagnetic fcc Ni (space group Fm-3m)."]}}, {"method": "optB86b-vdW", "program": "VASP 6.6.1", "values": {"formation energy": -0.551}, "minus_measured": {"formation energy": -0.105}, "volume_above_measured_percent": -2.2, "magnetic_order": "none"}, {"method": "optB88-vdW", "program": "VASP 6.6.1", "values": {"formation energy": -0.568}, "minus_measured": {"formation energy": -0.122}, "volume_above_measured_percent": -0.9, "magnetic_order": "none"}, {"method": "PBE+D3", "program": "our DFT code", "values": {"formation energy": -0.553}, "minus_measured": {"formation energy": -0.107}, "volume_above_measured_percent": -3.5, "magnetic_order": "none", "vCPU_hours": 0.036, "longest_run": "Our DFT code, PBE+D3 relaxation (6 atoms, 8×8×8 k-mesh, 5 steps): 6 s on 4 vCPUs (AMD EPYC)"}, {"method": "rev-vdW-DF2", "program": "VASP 6.6.1", "values": {"formation energy": -0.555}, "minus_measured": {"formation energy": -0.109}, "volume_above_measured_percent": -1.9, "magnetic_order": "none"}, {"method": "revPBE+D3", "program": "our DFT code", "values": {"formation energy": -0.559}, "minus_measured": {"formation energy": -0.113}, "volume_above_measured_percent": -5.0, "magnetic_order": "none", "vCPU_hours": 0.04, "longest_run": "Our DFT code, revPBE+D3 relaxation (6 atoms, 8×8×8 k-mesh, 6 steps): 6 s on 4 vCPUs (AMD EPYC)"}, {"method": "rVV10", "program": "VASP 6.6.1", "values": {"formation energy": -0.527}, "minus_measured": {"formation energy": -0.081}, "volume_above_measured_percent": 1.2, "magnetic_order": "none"}, {"method": "vdW-DF-cx", "program": "VASP 6.6.1", "values": {"formation energy": -0.548}, "minus_measured": {"formation energy": -0.102}, "volume_above_measured_percent": -3.4, "magnetic_order": "none"}, {"method": "vdW-DF2", "program": "VASP 6.6.1", "values": {"formation energy": -0.553}, "minus_measured": {"formation energy": -0.107}, "volume_above_measured_percent": 6.5, "magnetic_order": "none"}, {"method": "vdW-DF3-opt2", "program": "VASP 6.6.1", "values": {"formation energy": -0.558}, "minus_measured": {"formation energy": -0.112}, "volume_above_measured_percent": -2.4, "magnetic_order": "none"}, {"method": "BEEF-vdW, with its ensemble's spread", "program": "VASP 6.6.1", "relaxed_again_from": "r²SCAN", "uncertainty_of_the_calculation": {"formation energy": 0.07}, "values": {"formation energy": -0.517}, "minus_measured": {"formation energy": -0.071}}], "meta-GGAs": [{"method": "LAK", "program": "VASP 6.6.1", "values": {"formation energy": -0.377}, "minus_measured": {"formation energy": 0.069}, "volume_above_measured_percent": 1.8, "magnetic_order": "none", "notes_on_the_results": {"notes": ["Its formation energy is from hcp Sc (space group P6_3/mmc, ferromagnetic in LAK, unlike the real metal) and ferromagnetic fcc Ni (space group Fm-3m)."]}}, {"method": "MS2", "program": "VASP 6.6.1", "values": {"formation energy": -0.465}, "minus_measured": {"formation energy": -0.019}, "volume_above_measured_percent": -3.2, "magnetic_order": "none", "notes_on_the_results": {"notes": ["Its formation energy is from hcp Sc (space group P6_3/mmc, ferromagnetic in MS2, unlike the real metal) and ferromagnetic fcc Ni (space group Fm-3m)."]}}, {"method": "revTPSS", "program": "VASP 6.6.1", "notes": ["In our tests this functional took one or more elements, which it isn't run on, to energies that seem too low by over 0.1 eV per atom. A compound could do the same."], "values": {"formation energy": -0.502}, "minus_measured": {"formation energy": -0.056}, "volume_above_measured_percent": -3.8, "magnetic_order": "none"}, {"method": "r²SCAN", "program": "our DFT code", "values": {"formation energy": -0.488, "cohesive energy": 4.93}, "minus_measured": {"formation energy": -0.042, "cohesive energy": 0.21}, "volume_above_measured_percent": -2.5, "magnetic_order": "none", "vCPU_hours": 0.053, "longest_run": "Our DFT code, r²SCAN relaxation (6 atoms, 8×8×8 k-mesh, spin-polarised, 4 steps): 10 s on 4 vCPUs (AMD EPYC)", "notes_on_the_results": {"notes": ["Its formation energy is from hcp Sc (space group P6_3/mmc, ferromagnetic in r²SCAN, unlike the real metal; the moments lower it by about 40 meV per atom) and ferromagnetic fcc Ni (space group Fm-3m)."]}}, {"method": "r²SCAN", "program": "VASP 6.6.1", "values": {"formation energy": -0.488, "cohesive energy": 4.92}, "minus_measured": {"formation energy": -0.042, "cohesive energy": 0.2}, "volume_above_measured_percent": -2.6, "magnetic_order": "none", "notes_on_the_results": {"notes": ["Its formation energy is from hcp Sc (space group P6_3/mmc, ferromagnetic in r²SCAN, unlike the real metal; the moments lower it by about 40 meV per atom) and ferromagnetic fcc Ni (space group Fm-3m)."]}}, {"method": "r²SCAN", "program": "ABINIT 10.8.3", "values": {"formation energy": -0.491}, "minus_measured": {"formation energy": -0.045}, "volume_above_measured_percent": -2.2, "magnetic_order": "none", "notes_on_the_results": {"notes": ["Its formation energy is from hcp Sc (space group P6_3/mmc, ferromagnetic in r²SCAN, unlike the real metal; the moments lower it by about 40 meV per atom) and ferromagnetic fcc Ni (space group Fm-3m)."]}}, {"method": "r²SCAN+D3", "program": "our DFT code", "values": {"formation energy": -0.502}, "minus_measured": {"formation energy": -0.056}, "volume_above_measured_percent": -4.2, "magnetic_order": "none", "vCPU_hours": 0.061, "longest_run": "Our DFT code, r²SCAN+D3 relaxation (6 atoms, 8×8×8 k-mesh, spin-polarised, 6 steps): 15 s on 4 vCPUs (AMD EPYC)", "notes_on_the_results": {"notes": ["Its formation energy is from hcp Sc (space group P6_3/mmc, ferromagnetic in r²SCAN+D3, unlike the real metal; the moments lower it by about 40 meV per atom) and ferromagnetic fcc Ni (space group Fm-3m)."]}}, {"method": "r²SCAN+D4", "program": "our DFT code", "values": {"formation energy": -0.487}, "minus_measured": {"formation energy": -0.041}, "volume_above_measured_percent": -3.4, "magnetic_order": "none", "vCPU_hours": 0.057, "longest_run": "Our DFT code, r²SCAN+D4 relaxation (6 atoms, 8×8×8 k-mesh, spin-polarised, 6 steps): 12 s on 4 vCPUs (AMD EPYC)", "notes_on_the_results": {"notes": ["Its formation energy is from hcp Sc (space group P6_3/mmc, ferromagnetic in r²SCAN+D4, unlike the real metal; the moments lower it by about 40 meV per atom) and ferromagnetic fcc Ni (space group Fm-3m)."]}}, {"method": "r²SCAN+rVV10", "program": "our DFT code", "values": {"formation energy": -0.486, "cohesive energy": 5.16}, "minus_measured": {"formation energy": -0.04, "cohesive energy": 0.44}, "volume_above_measured_percent": -3.5, "magnetic_order": "none", "vCPU_hours": 0.06, "longest_run": "Our DFT code, r²SCAN+rVV10 relaxation (6 atoms, 8×8×8 k-mesh, spin-polarised, 6 steps): 15 s on 4 vCPUs (AMD EPYC)", "notes_on_the_results": {"notes": ["Its formation energy is from hcp Sc (space group P6_3/mmc, ferromagnetic in r²SCAN+rVV10, unlike the real metal; the moments lower it by about 40 meV per atom) and ferromagnetic fcc Ni (space group Fm-3m)."]}}], "hybrid functionals": [{"method": "B3LYP", "program": "our DFT code", "values": {"formation energy": -0.516}, "minus_measured": {"formation energy": -0.07}, "volume_above_measured_percent": 0.8, "magnetic_order": "none", "vCPU_hours": 0.89, "longest_run": "Our DFT code, B3LYP single point (6 atoms, 5×5×5 k-mesh, spin-polarised): 73 s on 16 vCPUs (AMD EPYC)", "notes_on_the_results": {"notes": ["Its formation energy is from hcp Sc (space group P6_3/mmc, ferromagnetic in the lowest state that our search found in B3LYP, unlike the real metal) and ferromagnetic fcc Ni (space group Fm-3m)."]}}, {"method": "HSE06", "program": "our DFT code", "values": {"formation energy": -0.419}, "minus_measured": {"formation energy": 0.027}, "volume_above_measured_percent": -1.2, "magnetic_order": "ferrimagnetic", "vCPU_hours": 1.6, "longest_run": "Our DFT code, HSE06 relaxation (6 atoms, 5×5×5 k-mesh, spin-polarised, 4 steps): 2.9 min on 16 vCPUs (Intel Xeon)", "notes_on_the_results": {"notes": ["Its formation energy is from hcp Sc (space group P6_3/mmc, ferromagnetic in the lowest state that our search found in HSE06, unlike the real metal; the moments lower it by about 60 meV per atom) and fcc Ni (space group Fm-3m, antiferromagnetic in the lowest state that our search found in HSE06, unlike the real metal)."]}}, {"method": "HSE06+D3", "program": "our DFT code", "values": {"formation energy": -0.486}, "minus_measured": {"formation energy": -0.04}, "volume_above_measured_percent": -6.3, "magnetic_order": "ferrimagnetic", "vCPU_hours": 1.6, "longest_run": "Our DFT code, HSE06+D3 relaxation (6 atoms, 5×5×5 k-mesh, spin-polarised, 4 steps): 2.4 min on 16 vCPUs (Intel Xeon)", "notes_on_the_results": {"notes": ["Its formation energy is from hcp Sc (space group P6_3/mmc, ferromagnetic in the lowest state that our search found in HSE06+D3, unlike the real metal; the moments lower it by about 60 meV per atom) and ferromagnetic fcc Ni (space group Fm-3m)."]}}, {"method": "HSEsol", "program": "our DFT code", "values": {"formation energy": -0.462}, "minus_measured": {"formation energy": -0.016}, "volume_above_measured_percent": -4.7, "magnetic_order": "ferrimagnetic", "vCPU_hours": 2.6, "longest_run": "Our DFT code, HSEsol relaxation (6 atoms, 5×5×5 k-mesh, spin-polarised, 4 steps): 6.2 min on 16 vCPUs (AMD EPYC)", "notes_on_the_results": {"notes": ["Its formation energy is from hcp Sc (space group P6_3/mmc, ferromagnetic in the lowest state that our search found in HSEsol, unlike the real metal) and ferromagnetic fcc Ni (space group Fm-3m)."]}}, {"method": "PBE0", "program": "our DFT code", "values": {"formation energy": -0.4}, "minus_measured": {"formation energy": 0.046}, "volume_above_measured_percent": -2.3, "magnetic_order": "none", "vCPU_hours": 0.67, "longest_run": "Our DFT code, PBE0 single point (6 atoms, 5×5×5 k-mesh, spin-polarised): 71 s on 16 vCPUs (AMD EPYC)", "notes_on_the_results": {"notes": ["Its formation energy is from hcp Sc (space group P6_3/mmc, ferromagnetic in the lowest state that our search found in PBE0, unlike the real metal) and fcc Ni (space group Fm-3m, antiferromagnetic in the lowest state that our search found in PBE0, unlike the real metal)."]}}, {"method": "r²SCAN0", "program": "our DFT code", "values": {"formation energy": -0.324}, "minus_measured": {"formation energy": 0.122}, "volume_above_measured_percent": 0.2, "magnetic_order": "ferrimagnetic", "vCPU_hours": 1.8, "longest_run": "Our DFT code, r²SCAN0 relaxation (6 atoms, 5×5×5 k-mesh, spin-polarised, 4 steps): 3.7 min on 16 vCPUs (Intel Xeon)", "notes_on_the_results": {"notes": ["Its formation energy is from hcp Sc (space group P6_3/mmc, ferromagnetic in the lowest state that our search found in r²SCAN0, unlike the real metal) and fcc Ni (space group Fm-3m, antiferromagnetic in the lowest state that our search found in r²SCAN0, unlike the real metal)."]}}, {"method": "r²SCANh", "program": "our DFT code", "values": {"formation energy": -0.451}, "minus_measured": {"formation energy": -0.005}, "volume_above_measured_percent": -2.7, "magnetic_order": "ferrimagnetic", "vCPU_hours": 2.0, "longest_run": "Our DFT code, r²SCANh relaxation (6 atoms, 5×5×5 k-mesh, 4 steps): 3.2 min on 16 vCPUs (AMD EPYC)", "notes_on_the_results": {"notes": ["Its formation energy is from hcp Sc (space group P6_3/mmc, ferromagnetic in the lowest state that our search found in r²SCANh, unlike the real metal; the moments lower it by about 75 meV per atom) and ferromagnetic fcc Ni (space group Fm-3m)."]}}], "the RPA": [{"method": "RPA", "program": "VASP 6.6.1", "structure_from": "r²SCAN", "uncertainty_of_the_calculation": {"formation energy": 0.05, "cohesive energy": 0.42}, "notes": ["The RPA's orbitals, r²SCAN's and not PBEsol's, were chosen here partly because they matched measured energies and volumes slightly better, in tests that may have included this crystal."], "values": {"formation energy": -0.48, "cohesive energy": 4.63}, "minus_measured": {"formation energy": -0.03, "cohesive energy": -0.09}}]}, "without_a_value": [{"methods": ["SCAN in VASP"], "why": "Our set-up doesn't run it."}, {"methods": ["PBE+U in our DFT code"], "why": "Our set-up doesn't run it: PBE+U's Hubbard U and elements' energies were fitted to oxides, and don't hold in an alloy."}, {"methods": ["r²SCAN-L in VASP"], "why": "Our set-up doesn't run it."}, {"methods": ["OFR2 in VASP"], "why": "Our set-up doesn't run it."}, {"methods": ["AFQMC on cohesion, on r²SCAN in our DFT code"], "why": "Our set-up doesn't run it: This set-up of AFQMC has no energy for a free atom of Ni."}, {"methods": ["diffusion Monte Carlo on cohesion, on r²SCAN in our DFT code"], "why": "Our set-up doesn't run it: As it's set up here, diffusion Monte Carlo takes only an insulator without moments, and this crystal isn't one."}]}